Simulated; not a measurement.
{"formula": "Ba2B6O9(OH)4", "space_group": "P2_1", "property": "cell", "units": {"volume": "Å³ per atom", "a": "Å", "b": "Å", "c": "Å", "β": "degrees"}, "notes": ["The measured volume is a single paper's, mostly at room temperature, and other papers' can differ from it by 1 or 2%.", "A calculated cell leaves out zero-point and thermal expansion, unless its method names them.", "The starting structure is a measured one from the Crystallography Open Database, with 50 atoms in the primitive cell.", "The measured cell has been carried to the calculated one's setting, which needn't be its paper's.", "A method without structure_from relaxed the crystal itself. Its time sums all of its runs on this crystal, with any search of magnetic orders. A method with structure_from starts from that ground state, whose runs its time leaves out, and so does one with relaxed_again_from, which then relaxes the crystal by its own method. Runs on elements and free atoms, which many crystals share, are mostly left out too. Machines differ, so like runs' times can differ severalfold. K-points are counted before symmetry."], "measured": [{"quantity": "volume", "value": 9.86, "conditions": "at an unlisted temperature", "source": "Wang et al., Inorganic Chemistry, 2012; COD 4328246"}, {"quantity": "a", "value": 6.828, "conditions": "at an unlisted temperature", "source": "Wang et al., Inorganic Chemistry, 2012; COD 4328246"}, {"quantity": "b", "value": 8.706, "conditions": "at an unlisted temperature", "source": "Wang et al., Inorganic Chemistry, 2012; COD 4328246"}, {"quantity": "c", "value": 8.441, "conditions": "at an unlisted temperature", "source": "Wang et al., Inorganic Chemistry, 2012; COD 4328246"}, {"quantity": "β", "value": 100.61, "conditions": "at an unlisted temperature", "source": "Wang et al., Inorganic Chemistry, 2012; COD 4328246"}], "calculated": {"the local density approximation": [{"method": "LDA", "program": "our DFT code", "values": {"volume": 9.34, "a": 6.663, "b": 8.602, "c": 8.294, "β": 100.71}, "minus_measured": {"volume": -0.52, "a": -0.165, "b": -0.104, "c": -0.147, "β": 0.1}, "volume_above_measured_percent": -5.3, "vCPU_hours": 0.84, "longest_run": "Our DFT code, LDA single point with band energies (50 atoms, 24 k-points, bands at 5 k-points): 84 s on 4 vCPUs (Intel Xeon)"}], "GGAs": [{"method": "AM05", "program": "VASP 6.6.1", "values": {"volume": 9.97, "a": 6.848, "b": 8.727, "c": 8.499, "β": 101.02}, "minus_measured": {"volume": 0.11, "a": 0.02, "b": 0.021, "c": 0.058, "β": 0.41}, "volume_above_measured_percent": 1.1}, {"method": "BLYP", "program": "our DFT code", "values": {"volume": 10.7, "a": 7.049, "b": 8.87, "c": 8.715, "β": 101.01}, "minus_measured": {"volume": 0.84, "a": 0.221, "b": 0.164, "c": 0.274, "β": 0.4}, "volume_above_measured_percent": 8.5, "vCPU_hours": 0.64, "longest_run": "Our DFT code, BLYP single point (50 atoms, 72 k-points): 35 s on 16 vCPUs (Intel Xeon)"}, {"method": "PBE", "program": "VASP 6.6.1", "values": {"volume": 10.29, "a": 6.935, "b": 8.794, "c": 8.591, "β": 100.96}, "minus_measured": {"volume": 0.43, "a": 0.107, "b": 0.088, "c": 0.15, "β": 0.35}, "volume_above_measured_percent": 4.3}, {"method": "PBE", "program": "our DFT code", "values": {"volume": 10.3, "a": 6.938, "b": 8.795, "c": 8.594, "β": 100.98}, "minus_measured": {"volume": 0.44, "a": 0.11, "b": 0.089, "c": 0.153, "β": 0.37}, "volume_above_measured_percent": 4.4, "vCPU_hours": 0.82, "longest_run": "Our DFT code, PBE relaxation (50 atoms, 12 k-points, 8 steps): 44 s on 16 vCPUs (AMD EPYC)"}, {"method": "PBEsol", "program": "our DFT code", "values": {"volume": 9.77, "a": 6.785, "b": 8.696, "c": 8.43, "β": 100.85}, "minus_measured": {"volume": -0.09, "a": -0.043, "b": -0.01, "c": -0.011, "β": 0.24}, "volume_above_measured_percent": -1.0, "vCPU_hours": 0.87, "longest_run": "Our DFT code, PBEsol single point with band energies (50 atoms, 24 k-points, bands at 5 k-points): 83 s on 4 vCPUs (Intel Xeon)"}, {"method": "PBEsol", "program": "VASP 6.6.1", "values": {"volume": 9.78, "a": 6.784, "b": 8.698, "c": 8.435, "β": 100.87}, "minus_measured": {"volume": -0.08, "a": -0.044, "b": -0.008, "c": -0.006, "β": 0.26}, "volume_above_measured_percent": -0.9}, {"method": "revPBE", "program": "our DFT code", "values": {"volume": 10.76, "a": 7.083, "b": 8.873, "c": 8.726, "β": 101.29}, "minus_measured": {"volume": 0.9, "a": 0.255, "b": 0.167, "c": 0.285, "β": 0.68}, "volume_above_measured_percent": 9.0, "vCPU_hours": 0.77, "longest_run": "Our DFT code, revPBE relaxation (50 atoms, 24 k-points, 9 steps): 32 s on 16 vCPUs (AMD EPYC)"}, {"method": "RPBE", "program": "our DFT code", "values": {"volume": 10.9, "a": 7.127, "b": 8.896, "c": 8.772, "β": 101.41}, "minus_measured": {"volume": 1.04, "a": 0.299, "b": 0.19, "c": 0.331, "β": 0.8}, "volume_above_measured_percent": 10.5, "vCPU_hours": 0.94, "longest_run": "Our DFT code, RPBE single point with band energies (50 atoms, 24 k-points, bands at 68 k-points): 77 s on 16 vCPUs (Intel Xeon)"}], "GGAs with dispersion forces": [{"method": "BEEF-vdW", "program": "VASP 6.6.1", "values": {"volume": 10.44, "a": 6.996, "b": 8.82, "c": 8.621, "β": 100.98}, "minus_measured": {"volume": 0.58, "a": 0.168, "b": 0.114, "c": 0.18, "β": 0.37}, "volume_above_measured_percent": 5.9}, {"method": "optB86b-vdW", "program": "VASP 6.6.1", "values": {"volume": 9.87, "a": 6.82, "b": 8.729, "c": 8.437, "β": 100.73}, "minus_measured": {"volume": 0.01, "a": -0.008, "b": 0.023, "c": -0.004, "β": 0.12}, "volume_above_measured_percent": 0.1}, {"method": "optB88-vdW", "program": "VASP 6.6.1", "values": {"volume": 9.94, "a": 6.838, "b": 8.745, "c": 8.462, "β": 100.69}, "minus_measured": {"volume": 0.08, "a": 0.01, "b": 0.039, "c": 0.021, "β": 0.08}, "volume_above_measured_percent": 0.8}, {"method": "PBE+D3", "program": "our DFT code", "values": {"volume": 9.97, "a": 6.845, "b": 8.738, "c": 8.482, "β": 100.8}, "minus_measured": {"volume": 0.11, "a": 0.017, "b": 0.032, "c": 0.041, "β": 0.19}, "volume_above_measured_percent": 1.0, "vCPU_hours": 0.78, "longest_run": "Our DFT code, PBE+D3 single point with band energies (50 atoms, 24 k-points, bands at 5 k-points): 89 s on 4 vCPUs (Intel Xeon)"}, {"method": "rev-vdW-DF2", "program": "VASP 6.6.1", "values": {"volume": 9.9, "a": 6.825, "b": 8.734, "c": 8.452, "β": 100.76}, "minus_measured": {"volume": 0.04, "a": -0.003, "b": 0.028, "c": 0.011, "β": 0.15}, "volume_above_measured_percent": 0.4}, {"method": "revPBE+D3", "program": "our DFT code", "values": {"volume": 10.04, "a": 6.872, "b": 8.756, "c": 8.497, "β": 100.8}, "minus_measured": {"volume": 0.18, "a": 0.044, "b": 0.05, "c": 0.056, "β": 0.19}, "volume_above_measured_percent": 1.8, "vCPU_hours": 0.68, "longest_run": "Our DFT code, revPBE+D3 relaxation (50 atoms, 12 k-points, 8 steps): 41 s on 16 vCPUs (AMD EPYC)"}, {"method": "rVV10", "program": "VASP 6.6.1", "values": {"volume": 10.05, "a": 6.855, "b": 8.778, "c": 8.5, "β": 100.62}, "minus_measured": {"volume": 0.19, "a": 0.027, "b": 0.072, "c": 0.059, "β": 0.01}, "volume_above_measured_percent": 1.9}, {"method": "vdW-DF-cx", "program": "VASP 6.6.1", "values": {"volume": 9.81, "a": 6.805, "b": 8.716, "c": 8.419, "β": 100.77}, "minus_measured": {"volume": -0.05, "a": -0.023, "b": 0.01, "c": -0.022, "β": 0.16}, "volume_above_measured_percent": -0.5}, {"method": "vdW-DF2", "program": "VASP 6.6.1", "values": {"volume": 10.53, "a": 6.984, "b": 8.87, "c": 8.651, "β": 100.65}, "minus_measured": {"volume": 0.67, "a": 0.156, "b": 0.164, "c": 0.21, "β": 0.04}, "volume_above_measured_percent": 6.8}, {"method": "vdW-DF3-opt2", "program": "VASP 6.6.1", "values": {"volume": 9.83, "a": 6.805, "b": 8.719, "c": 8.428, "β": 100.73}, "minus_measured": {"volume": -0.03, "a": -0.023, "b": 0.013, "c": -0.013, "β": 0.12}, "volume_above_measured_percent": -0.4}], "meta-GGAs": [{"method": "LAK", "program": "VASP 6.6.1", "values": {"volume": 10.08, "a": 6.863, "b": 8.755, "c": 8.531, "β": 100.49}, "minus_measured": {"volume": 0.22, "a": 0.035, "b": 0.049, "c": 0.09, "β": -0.12}, "volume_above_measured_percent": 2.2}, {"method": "MS2", "program": "VASP 6.6.1", "values": {"volume": 9.94, "a": 6.84, "b": 8.711, "c": 8.493, "β": 100.72}, "minus_measured": {"volume": 0.08, "a": 0.012, "b": 0.005, "c": 0.052, "β": 0.11}, "volume_above_measured_percent": 0.8}, {"method": "revTPSS", "program": "VASP 6.6.1", "values": {"volume": 10.03, "a": 6.851, "b": 8.749, "c": 8.523, "β": 100.89}, "minus_measured": {"volume": 0.17, "a": 0.023, "b": 0.043, "c": 0.082, "β": 0.28}, "volume_above_measured_percent": 1.7}, {"method": "r²SCAN", "program": "our DFT code", "values": {"volume": 9.93, "a": 6.837, "b": 8.721, "c": 8.474, "β": 100.68}, "minus_measured": {"volume": 0.07, "a": 0.009, "b": 0.015, "c": 0.033, "β": 0.07}, "volume_above_measured_percent": 0.7, "vCPU_hours": 0.97, "longest_run": "Our DFT code, r²SCAN single point (50 atoms, 90 k-points): 82 s on 16 vCPUs (Intel Xeon)"}, {"method": "r²SCAN", "program": "VASP 6.6.1", "values": {"volume": 9.93, "a": 6.835, "b": 8.72, "c": 8.478, "β": 100.68}, "minus_measured": {"volume": 0.07, "a": 0.007, "b": 0.014, "c": 0.037, "β": 0.07}, "volume_above_measured_percent": 0.7}, {"method": "r²SCAN", "program": "ABINIT 10.8.3", "values": {"volume": 9.99, "a": 6.847, "b": 8.736, "c": 8.499, "β": 100.64}, "minus_measured": {"volume": 0.13, "a": 0.019, "b": 0.03, "c": 0.058, "β": 0.03}, "volume_above_measured_percent": 1.3}, {"method": "r²SCAN+D3", "program": "our DFT code", "values": {"volume": 9.79, "a": 6.8, "b": 8.696, "c": 8.424, "β": 100.59}, "minus_measured": {"volume": -0.07, "a": -0.028, "b": -0.01, "c": -0.017, "β": -0.02}, "volume_above_measured_percent": -0.7, "vCPU_hours": 1.5, "longest_run": "Our DFT code, r²SCAN+D3 single point (50 atoms, 24 k-points, spin-polarised): 91 s on 16 vCPUs (Intel Xeon)"}, {"method": "r²SCAN+D4", "program": "our DFT code", "values": {"volume": 9.81, "a": 6.806, "b": 8.7, "c": 8.432, "β": 100.61}, "minus_measured": {"volume": -0.05, "a": -0.022, "b": -0.006, "c": -0.009, "β": 0.0}, "volume_above_measured_percent": -0.5, "vCPU_hours": 1.1, "longest_run": "Our DFT code, r²SCAN+D4 relaxation (50 atoms, 24 k-points, 9 steps): 58 s on 16 vCPUs (Intel Xeon)"}, {"method": "r²SCAN+rVV10", "program": "our DFT code", "values": {"volume": 9.75, "a": 6.787, "b": 8.69, "c": 8.405, "β": 100.58}, "minus_measured": {"volume": -0.11, "a": -0.041, "b": -0.016, "c": -0.036, "β": -0.03}, "volume_above_measured_percent": -1.2, "vCPU_hours": 0.99, "longest_run": "Our DFT code, r²SCAN+rVV10 relaxation (50 atoms, 24 k-points, 8 steps): 40 s on 16 vCPUs (Intel Xeon)"}, {"method": "SCAN", "program": "VASP 6.6.1", "values": {"volume": 9.86, "a": 6.823, "b": 8.7, "c": 8.454, "β": 100.62}, "minus_measured": {"volume": 0.0, "a": -0.005, "b": -0.006, "c": 0.013, "β": 0.01}, "volume_above_measured_percent": 0.0}], "hybrid functionals": [{"method": "B3LYP", "program": "our DFT code", "values": {"volume": 10.35, "a": 6.961, "b": 8.787, "c": 8.62, "β": 100.92}, "minus_measured": {"volume": 0.49, "a": 0.133, "b": 0.081, "c": 0.179, "β": 0.31}, "volume_above_measured_percent": 5.0, "vCPU_hours": 1.8, "longest_run": "Our DFT code, r²SCAN single point (50 atoms, 90 k-points): 82 s on 16 vCPUs (Intel Xeon)"}, {"method": "HSE06", "program": "our DFT code", "values": {"volume": 10.03, "a": 6.878, "b": 8.72, "c": 8.518, "β": 100.92}, "minus_measured": {"volume": 0.17, "a": 0.05, "b": 0.014, "c": 0.077, "β": 0.31}, "volume_above_measured_percent": 1.7, "vCPU_hours": 1.8, "longest_run": "Our DFT code, r²SCAN single point (50 atoms, 90 k-points): 82 s on 16 vCPUs (Intel Xeon)"}, {"method": "HSE06", "program": "VASP 6.6.1", "values": {"volume": 10.03, "a": 6.876, "b": 8.718, "c": 8.519, "β": 100.95}, "minus_measured": {"volume": 0.17, "a": 0.048, "b": 0.012, "c": 0.078, "β": 0.34}, "volume_above_measured_percent": 1.6}, {"method": "HSE06+D3", "program": "our DFT code", "values": {"volume": 9.7, "a": 6.781, "b": 8.66, "c": 8.402, "β": 100.73}, "minus_measured": {"volume": -0.16, "a": -0.047, "b": -0.046, "c": -0.039, "β": 0.12}, "volume_above_measured_percent": -1.7, "vCPU_hours": 1.4, "longest_run": "Our DFT code, HSE06+D3 relaxation (50 atoms, 8 k-points, 6 steps): 47 s on 16 vCPUs (AMD EPYC)"}, {"method": "HSEsol", "program": "our DFT code", "values": {"volume": 9.66, "a": 6.766, "b": 8.649, "c": 8.402, "β": 100.81}, "minus_measured": {"volume": -0.2, "a": -0.062, "b": -0.057, "c": -0.039, "β": 0.2}, "volume_above_measured_percent": -2.1, "vCPU_hours": 4.8, "longest_run": "Our DFT code, HSEsol relaxation (50 atoms, 8 k-points, 8 steps): 9.8 min on 16 vCPUs (AMD EPYC)"}, {"method": "PBE0", "program": "our DFT code", "values": {"volume": 10.01, "a": 6.871, "b": 8.718, "c": 8.513, "β": 100.9}, "minus_measured": {"volume": 0.15, "a": 0.043, "b": 0.012, "c": 0.072, "β": 0.29}, "volume_above_measured_percent": 1.5, "vCPU_hours": 1.9, "longest_run": "Our DFT code, r²SCAN single point (50 atoms, 90 k-points): 82 s on 16 vCPUs (Intel Xeon)"}, {"method": "r²SCAN0", "program": "our DFT code", "values": {"volume": 9.8, "a": 6.809, "b": 8.677, "c": 8.441, "β": 100.71}, "minus_measured": {"volume": -0.06, "a": -0.019, "b": -0.029, "c": 0.0, "β": 0.1}, "volume_above_measured_percent": -0.6, "vCPU_hours": 2.4, "longest_run": "Our DFT code, r²SCAN0 relaxation (50 atoms, 8 k-points, 7 steps): 2.0 min on 16 vCPUs (Intel Xeon)"}, {"method": "r²SCANh", "program": "our DFT code", "values": {"volume": 9.88, "a": 6.826, "b": 8.703, "c": 8.461, "β": 100.68}, "minus_measured": {"volume": 0.02, "a": -0.002, "b": -0.003, "c": 0.02, "β": 0.07}, "volume_above_measured_percent": 0.1, "vCPU_hours": 1.9, "longest_run": "Our DFT code, r²SCAN single point (50 atoms, 90 k-points): 82 s on 16 vCPUs (Intel Xeon)"}]}, "without_a_value": [{"methods": ["r²SCAN-L in VASP"], "why": "Our set-up doesn't run it."}, {"methods": ["OFR2 in VASP"], "why": "Our set-up doesn't run it."}]}